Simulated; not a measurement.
{"formula": "Ba3ZnSb2O9", "space_group": "P6_3/mmc", "property": "cell", "units": {"volume": "Å³ per atom", "a": "Å", "c": "Å"}, "notes": ["The measured volume is a single paper's, mostly at room temperature, and other papers' can differ from it by 1 or 2%.", "A calculated cell leaves out zero-point and thermal expansion, unless its method names them.", "The starting structure is a measured one from the Crystallography Open Database, with 30 atoms in the primitive cell.", "A method without structure_from relaxed the crystal itself. Its time sums all of its runs on this crystal, with any search of magnetic orders. A method with structure_from starts from that ground state, whose runs its time leaves out, and so does one with relaxed_again_from, which then relaxes the crystal by its own method. Runs on elements and free atoms, which many crystals share, are mostly left out too. Machines differ, so like runs' times can differ severalfold. K-points are counted before symmetry."], "measured": [{"quantity": "volume", "value": 14.29, "conditions": "at an unlisted temperature", "source": "Lufaso et al., Chemistry of Materials, 2005; COD 4000605"}, {"quantity": "a", "value": 5.854, "conditions": "at an unlisted temperature", "source": "Lufaso et al., Chemistry of Materials, 2005; COD 4000605"}, {"quantity": "c", "value": 14.45, "conditions": "at an unlisted temperature", "source": "Lufaso et al., Chemistry of Materials, 2005; COD 4000605"}], "calculated": {"the local density approximation": [{"method": "LDA", "program": "dft", "values": {"volume": 13.73, "a": 5.767, "c": 14.301}, "minus_measured": {"volume": -0.56, "a": -0.087, "c": -0.149}, "volume_above_measured_percent": -4.0, "vCPU_hours": 0.29, "longest_run": "LDA single point with band energies (30 atoms, 32 k-points, bands at 40 k-points): 46 s on 16 vCPUs (Intel Xeon)"}], "GGAs": [{"method": "BLYP", "program": "dft", "values": {"volume": 15.48, "a": 6.006, "c": 14.871}, "minus_measured": {"volume": 1.19, "a": 0.152, "c": 0.421}, "volume_above_measured_percent": 8.3, "vCPU_hours": 0.15, "longest_run": "BLYP relaxation (30 atoms, 32 k-points, 8 steps): 33 s on 4 vCPUs (Intel Xeon)"}, {"method": "PBE", "program": "dft", "values": {"volume": 14.87, "a": 5.922, "c": 14.69}, "minus_measured": {"volume": 0.58, "a": 0.068, "c": 0.24}, "volume_above_measured_percent": 4.0, "vCPU_hours": 0.14, "longest_run": "PBE relaxation (30 atoms, 32 k-points, 7 steps): 27 s on 4 vCPUs (Intel Xeon)"}, {"method": "PBEsol", "program": "dft", "values": {"volume": 14.2, "a": 5.831, "c": 14.47}, "minus_measured": {"volume": -0.09, "a": -0.023, "c": 0.02}, "volume_above_measured_percent": -0.7, "vCPU_hours": 0.14, "longest_run": "PBEsol single point (30 atoms, 32 k-points, spin-polarised): 27 s on 4 vCPUs (Intel Xeon)"}, {"method": "revPBE", "program": "dft", "values": {"volume": 15.27, "a": 5.976, "c": 14.818}, "minus_measured": {"volume": 0.98, "a": 0.122, "c": 0.368}, "volume_above_measured_percent": 6.8, "vCPU_hours": 0.17, "longest_run": "revPBE relaxation (30 atoms, 32 k-points, 8 steps): 32 s on 4 vCPUs (Intel Xeon)"}, {"method": "RPBE", "program": "dft", "values": {"volume": 15.43, "a": 5.996, "c": 14.866}, "minus_measured": {"volume": 1.14, "a": 0.142, "c": 0.416}, "volume_above_measured_percent": 7.9, "vCPU_hours": 0.2, "longest_run": "RPBE single point (30 atoms, 147 k-points): 72 s on 4 vCPUs (Intel Xeon)"}], "GGAs with dispersion forces": [{"method": "PBE+D3", "program": "dft", "values": {"volume": 14.5, "a": 5.873, "c": 14.565}, "minus_measured": {"volume": 0.21, "a": 0.019, "c": 0.115}, "volume_above_measured_percent": 1.5, "vCPU_hours": 0.17, "longest_run": "PBE+D3 single point (30 atoms, 147 k-points): 27 s on 4 vCPUs (Intel Xeon)"}, {"method": "revPBE+D3", "program": "dft", "values": {"volume": 14.56, "a": 5.881, "c": 14.583}, "minus_measured": {"volume": 0.27, "a": 0.027, "c": 0.133}, "volume_above_measured_percent": 1.9, "vCPU_hours": 0.32, "longest_run": "revPBE+D3 single point (30 atoms, 147 k-points): 69 s on 4 vCPUs (Intel Xeon)"}], "meta-GGAs": [{"method": "r²SCAN", "program": "dft", "values": {"volume": 14.39, "a": 5.865, "c": 14.493}, "minus_measured": {"volume": 0.1, "a": 0.011, "c": 0.043}, "volume_above_measured_percent": 0.7, "vCPU_hours": 0.19, "longest_run": "r²SCAN single point (30 atoms, 32 k-points, spin-polarised): 31 s on 4 vCPUs (Intel Xeon)"}, {"method": "r²SCAN+D3", "program": "dft", "values": {"volume": 14.22, "a": 5.841, "c": 14.441}, "minus_measured": {"volume": -0.07, "a": -0.013, "c": -0.009}, "volume_above_measured_percent": -0.5, "vCPU_hours": 0.2, "longest_run": "r²SCAN+D3 single point (30 atoms, 32 k-points, spin-polarised): 32 s on 4 vCPUs (Intel Xeon)"}, {"method": "r²SCAN+D4", "program": "dft", "values": {"volume": 14.27, "a": 5.848, "c": 14.456}, "minus_measured": {"volume": -0.02, "a": -0.006, "c": 0.006}, "volume_above_measured_percent": -0.2, "vCPU_hours": 0.43, "longest_run": "r²SCAN+D4 relaxation (30 atoms, 32 k-points, 7 steps): 33 s on 16 vCPUs (Intel Xeon)"}, {"method": "r²SCAN+rVV10", "program": "dft", "values": {"volume": 14.21, "a": 5.839, "c": 14.434}, "minus_measured": {"volume": -0.08, "a": -0.015, "c": -0.016}, "volume_above_measured_percent": -0.6, "vCPU_hours": 0.33, "longest_run": "r²SCAN+rVV10 relaxation (30 atoms, 32 k-points, 6 steps): 34 s on 16 vCPUs (Intel Xeon)"}], "hybrid functionals": [{"method": "B3LYP", "program": "dft", "values": {"volume": 14.91, "a": 5.933, "c": 14.67}, "minus_measured": {"volume": 0.62, "a": 0.079, "c": 0.22}, "volume_above_measured_percent": 4.3, "vCPU_hours": 0.84, "longest_run": "B3LYP relaxation (30 atoms, 18 k-points, 6 steps): 1.7 min on 16 vCPUs (AMD EPYC)"}, {"method": "HSE06", "program": "dft", "values": {"volume": 14.39, "a": 5.863, "c": 14.498}, "minus_measured": {"volume": 0.1, "a": 0.009, "c": 0.048}, "volume_above_measured_percent": 0.6, "vCPU_hours": 2.0, "longest_run": "HSE06 relaxation (30 atoms, 18 k-points, 5 steps): 4.4 min on 16 vCPUs (Intel Xeon)"}, {"method": "HSE06+D3", "program": "dft", "values": {"volume": 13.92, "a": 5.797, "c": 14.346}, "minus_measured": {"volume": -0.37, "a": -0.057, "c": -0.104}, "volume_above_measured_percent": -2.6, "vCPU_hours": 2.0, "longest_run": "HSE06+D3 relaxation (30 atoms, 18 k-points, 6 steps): 5.4 min on 16 vCPUs (Intel Xeon)"}, {"method": "HSEsol", "program": "dft", "values": {"volume": 13.94, "a": 5.8, "c": 14.353}, "minus_measured": {"volume": -0.35, "a": -0.054, "c": -0.097}, "volume_above_measured_percent": -2.5, "vCPU_hours": 1.9, "longest_run": "HSEsol relaxation (30 atoms, 18 k-points, 6 steps): 4.0 min on 16 vCPUs (AMD EPYC)"}, {"method": "PBE0", "program": "dft", "values": {"volume": 14.37, "a": 5.861, "c": 14.493}, "minus_measured": {"volume": 0.08, "a": 0.007, "c": 0.043}, "volume_above_measured_percent": 0.5, "vCPU_hours": 0.86, "longest_run": "PBE0 relaxation (30 atoms, 18 k-points, 5 steps): 83 s on 16 vCPUs (AMD EPYC)"}, {"method": "r²SCAN0", "program": "dft", "values": {"volume": 14.13, "a": 5.833, "c": 14.389}, "minus_measured": {"volume": -0.16, "a": -0.021, "c": -0.061}, "volume_above_measured_percent": -1.1, "vCPU_hours": 1.4, "longest_run": "r²SCAN0 relaxation (30 atoms, 18 k-points, 7 steps): 3.1 min on 16 vCPUs (Intel Xeon)"}, {"method": "r²SCANh", "program": "dft", "values": {"volume": 14.29, "a": 5.852, "c": 14.45}, "minus_measured": {"volume": 0.0, "a": -0.002, "c": 0.0}, "volume_above_measured_percent": -0.1, "vCPU_hours": 1.6, "longest_run": "r²SCANh relaxation (30 atoms, 18 k-points, 6 steps): 3.4 min on 16 vCPUs (Intel Xeon)"}]}}